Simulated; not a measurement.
{"formula": "VAu2", "space_group": "Cmcm", "property": "cell", "units": {"volume": "Å³ per atom", "a": "Å", "b": "Å", "c": "Å"}, "notes": ["The measured volume is a single paper's, mostly at room temperature, and other papers' can differ from it by 1 or 2%.", "A calculated cell leaves out zero-point and thermal expansion, unless its method names them.", "The starting structure is a measured one from the Crystallography Open Database, with 6 atoms in the primitive cell.", "It is sometimes given in Amm2, a subgroup of this structure's Cmcm.", "Each ground state has the lowest of a few collinear magnetic orders, which needn't be the real crystal's.", "A method without structure_from relaxed the crystal itself. Its time sums all of its runs on this crystal, with any search of magnetic orders. A method with structure_from starts from that ground state, whose runs its time leaves out, and so does one with relaxed_again_from, which then relaxes the crystal by its own method. Runs on elements and free atoms, which many crystals share, are mostly left out too. Machines differ, so like runs' times can differ severalfold. K-points are counted before symmetry."], "measured": [{"quantity": "volume", "value": 15.93, "conditions": "at an unlisted temperature", "source": "Zeitschrift für Metallkunde 53, 433, 1962; COD 1510476"}, {"quantity": "a", "value": 8.482, "conditions": "at an unlisted temperature", "source": "Zeitschrift für Metallkunde 53, 433, 1962; COD 1510476"}, {"quantity": "b", "value": 4.81, "conditions": "at an unlisted temperature", "source": "Zeitschrift für Metallkunde 53, 433, 1962; COD 1510476"}, {"quantity": "c", "value": 4.684, "conditions": "at an unlisted temperature", "source": "Zeitschrift für Metallkunde 53, 433, 1962; COD 1510476"}], "calculated": {"learned potentials": [{"method": "MACE-MPA-0 (a learned potential that was trained on PBE), at its own relaxed structure and not DFT's", "program": "UPET 0.3.1; MACE 0.3.16; ASE 3.30", "calculation": "a look by learned potentials", "qualified_as": {"volume": "in space group I4/mmm"}, "values": {"volume": 16.74}, "minus_measured": {"volume": 0.81}, "vCPU_hours": 0.29, "longest_run": "The learned potentials MACE-MPA-0, PET-MAD, PET-OMat and PET-OMATPES, relaxation in each (12 atoms): 30 s on 4 vCPUs (Intel Xeon)", "time_is_shared_with": ["PET-OMATPES", "PET-OMat"]}, {"method": "PET-OMat (a learned potential that was trained on PBE), at its own relaxed structure and not DFT's", "program": "UPET 0.3.1; MACE 0.3.16; ASE 3.30", "calculation": "a look by learned potentials", "qualified_as": {"volume": "in space group I4/mmm"}, "values": {"volume": 16.75}, "minus_measured": {"volume": 0.82}, "vCPU_hours": 0.29, "longest_run": "The learned potentials MACE-MPA-0, PET-MAD, PET-OMat and PET-OMATPES, relaxation in each (12 atoms): 30 s on 4 vCPUs (Intel Xeon)", "time_is_shared_with": ["PET-OMATPES", "MACE-MPA-0"]}, {"method": "PET-OMATPES (a learned potential that was trained on r²SCAN), at its own relaxed structure and not DFT's", "program": "UPET 0.3.1; MACE 0.3.16; ASE 3.30", "calculation": "a look by learned potentials", "qualified_as": {"volume": "in space group I4/mmm"}, "values": {"volume": 17.4}, "minus_measured": {"volume": 1.47}, "vCPU_hours": 0.29, "longest_run": "The learned potentials MACE-MPA-0, PET-MAD, PET-OMat and PET-OMATPES, relaxation in each (12 atoms): 30 s on 4 vCPUs (Intel Xeon)", "time_is_shared_with": ["PET-OMat", "MACE-MPA-0"]}], "the local density approximation": [{"method": "LDA", "program": "our DFT code", "values": {"volume": 15.19, "a": 8.3, "b": 4.784, "c": 4.589}, "minus_measured": {"volume": -0.74, "a": -0.182, "b": -0.026, "c": -0.095}, "volume_above_measured_percent": -4.6, "magnetic_order": "antiferromagnetic, undecided", "vCPU_hours": 1.1, "longest_run": "Our DFT code, LDA single point (12 atoms, 192 k-points, spin-polarised, light settings): 54 s on 4 vCPUs (Intel Xeon)"}], "GGAs": [{"method": "AM05", "program": "VASP 6.6.1", "values": {"volume": 15.73}, "minus_measured": {"volume": -0.2}, "volume_above_measured_percent": -1.2, "magnetic_order": "antiferromagnetic"}, {"method": "BLYP", "program": "our DFT code", "values": {"volume": 18.06}, "minus_measured": {"volume": 2.13}, "volume_above_measured_percent": 13.4, "magnetic_order": "antiferromagnetic", "vCPU_hours": 1.8, "longest_run": "Our DFT code, BLYP single point (24 atoms, 72 k-points, spin-polarised, light settings): 90 s on 4 vCPUs (Intel Xeon)"}, {"method": "PBE", "program": "VASP 6.6.1", "values": {"volume": 16.78}, "minus_measured": {"volume": 0.85}, "volume_above_measured_percent": 5.3, "magnetic_order": "antiferromagnetic"}, {"method": "PBE", "program": "our DFT code", "values": {"volume": 16.75}, "minus_measured": {"volume": 0.82}, "volume_above_measured_percent": 5.2, "magnetic_order": "antiferromagnetic", "vCPU_hours": 2.0, "longest_run": "Our DFT code, PBE relaxation (12 atoms, 245 k-points, spin-polarised, 8 steps): 1.7 min on 16 vCPUs (Intel Xeon)"}, {"method": "PBEsol", "program": "our DFT code", "values": {"volume": 15.84}, "minus_measured": {"volume": -0.09}, "volume_above_measured_percent": -0.5, "magnetic_order": "antiferromagnetic", "vCPU_hours": 2.2, "longest_run": "Our DFT code, PBEsol single point with band energies (6 atoms, 980 k-points, bands at 590 k-points, spin-polarised): 90 s on 16 vCPUs (Intel Xeon)"}, {"method": "PBEsol", "program": "VASP 6.6.1", "values": {"volume": 15.84}, "minus_measured": {"volume": -0.09}, "volume_above_measured_percent": -0.5, "magnetic_order": "antiferromagnetic"}, {"method": "revPBE", "program": "our DFT code", "values": {"volume": 17.17}, "minus_measured": {"volume": 1.24}, "volume_above_measured_percent": 7.8, "magnetic_order": "antiferromagnetic", "vCPU_hours": 1.4, "longest_run": "Our DFT code, revPBE single point (12 atoms, 192 k-points, spin-polarised, light settings): 73 s on 4 vCPUs (Intel Xeon)"}, {"method": "RPBE", "program": "our DFT code", "values": {"volume": 17.33}, "minus_measured": {"volume": 1.4}, "volume_above_measured_percent": 8.8, "magnetic_order": "antiferromagnetic", "vCPU_hours": 2.3, "longest_run": "Our DFT code, RPBE relaxation (12 atoms, 245 k-points, spin-polarised, 8 steps): 2.5 min on 16 vCPUs (Intel Xeon)"}], "GGAs with dispersion forces": [{"method": "BEEF-vdW", "program": "VASP 6.6.1", "values": {"volume": 17.49}, "minus_measured": {"volume": 1.56}, "volume_above_measured_percent": 9.8, "magnetic_order": "antiferromagnetic"}, {"method": "optB86b-vdW", "program": "VASP 6.6.1", "values": {"volume": 16.31}, "minus_measured": {"volume": 0.38}, "volume_above_measured_percent": 2.4, "magnetic_order": "antiferromagnetic"}, {"method": "optB88-vdW", "program": "VASP 6.6.1", "values": {"volume": 16.79}, "minus_measured": {"volume": 0.86}, "volume_above_measured_percent": 5.4, "magnetic_order": "antiferromagnetic"}, {"method": "PBE+D3", "program": "our DFT code", "values": {"volume": 16.0}, "minus_measured": {"volume": 0.07}, "volume_above_measured_percent": 0.5, "magnetic_order": "antiferromagnetic", "vCPU_hours": 1.7, "longest_run": "Our DFT code, PBE+D3 relaxation (12 atoms, 224 k-points, spin-polarised, 5 steps): 58 s on 16 vCPUs (Intel Xeon)"}, {"method": "rev-vdW-DF2", "program": "VASP 6.6.1", "values": {"volume": 16.37}, "minus_measured": {"volume": 0.44}, "volume_above_measured_percent": 2.8, "magnetic_order": "antiferromagnetic"}, {"method": "revPBE+D3", "program": "our DFT code", "values": {"volume": 15.69}, "minus_measured": {"volume": -0.24}, "volume_above_measured_percent": -1.5, "magnetic_order": "antiferromagnetic", "vCPU_hours": 1.6, "longest_run": "Our DFT code, revPBE+D3 single point (12 atoms, 180 k-points, spin-polarised, light settings): 63 s on 4 vCPUs (Intel Xeon)"}, {"method": "rVV10", "program": "VASP 6.6.1", "values": {"volume": 17.22}, "minus_measured": {"volume": 1.29}, "volume_above_measured_percent": 8.1, "magnetic_order": "antiferromagnetic"}, {"method": "vdW-DF-cx", "program": "VASP 6.6.1", "values": {"volume": 16.01}, "minus_measured": {"volume": 0.08}, "volume_above_measured_percent": 0.5, "magnetic_order": "antiferromagnetic"}, {"method": "vdW-DF2", "program": "VASP 6.6.1", "values": {"volume": 18.92}, "minus_measured": {"volume": 2.99}, "volume_above_measured_percent": 18.8, "magnetic_order": "antiferromagnetic", "notes_on_the_results": {"notes": ["Its relaxed structure has space group I4/mmm."]}}, {"method": "vdW-DF3-opt2", "program": "VASP 6.6.1", "values": {"volume": 16.29}, "minus_measured": {"volume": 0.36}, "volume_above_measured_percent": 2.3, "magnetic_order": "antiferromagnetic"}], "meta-GGAs": [{"method": "LAK", "program": "VASP 6.6.1", "values": {"volume": 18.02}, "minus_measured": {"volume": 2.09}, "volume_above_measured_percent": 13.1, "magnetic_order": "antiferromagnetic", "notes_on_the_results": {"notes": ["Its relaxed structure has space group I4/mmm."]}}, {"method": "MS2", "program": "VASP 6.6.1", "notes": ["In our tests on magnetic metals, MS2's runs in VASP on one structure settled in states up to 0.17 eV per atom apart."], "values": {"volume": 16.19}, "minus_measured": {"volume": 0.26}, "volume_above_measured_percent": 1.6, "magnetic_order": "antiferromagnetic"}, {"method": "OFR2", "program": "VASP 6.6.1", "values": {"volume": 16.22}, "minus_measured": {"volume": 0.29}, "volume_above_measured_percent": 1.9, "magnetic_order": "antiferromagnetic"}, {"method": "revTPSS", "program": "VASP 6.6.1", "values": {"volume": 16.0}, "minus_measured": {"volume": 0.07}, "volume_above_measured_percent": 0.5, "magnetic_order": "antiferromagnetic"}, {"method": "r²SCAN", "program": "our DFT code", "values": {"volume": 16.69}, "minus_measured": {"volume": 0.76}, "volume_above_measured_percent": 4.8, "magnetic_order": "antiferromagnetic", "vCPU_hours": 2.3, "longest_run": "Our DFT code, r²SCAN relaxation (12 atoms, 480 k-points, spin-polarised, 5 steps): 92 s on 16 vCPUs (Intel Xeon)"}, {"method": "r²SCAN", "program": "VASP 6.6.1", "values": {"volume": 16.7}, "minus_measured": {"volume": 0.77}, "volume_above_measured_percent": 4.9, "magnetic_order": "antiferromagnetic"}, {"method": "r²SCAN", "program": "ABINIT 10.8.3", "values": {"volume": 16.76}, "minus_measured": {"volume": 0.83}, "volume_above_measured_percent": 5.2, "magnetic_order": "antiferromagnetic"}, {"method": "r²SCAN+D3", "program": "our DFT code", "values": {"volume": 16.35}, "minus_measured": {"volume": 0.42}, "volume_above_measured_percent": 2.6, "magnetic_order": "antiferromagnetic", "vCPU_hours": 2.6, "longest_run": "Our DFT code, r²SCAN+D3 single point (12 atoms, 160 k-points, spin-polarised, light settings): 88 s on 4 vCPUs (Intel Xeon)"}, {"method": "r²SCAN+D4", "program": "our DFT code", "values": {"volume": 16.5}, "minus_measured": {"volume": 0.57}, "volume_above_measured_percent": 3.6, "magnetic_order": "antiferromagnetic", "vCPU_hours": 2.3, "longest_run": "Our DFT code, r²SCAN+D4 relaxation (6 atoms, 448 k-points, spin-polarised, 5 steps): 54 s on 16 vCPUs (AMD EPYC)"}, {"method": "r²SCAN+rVV10", "program": "our DFT code", "values": {"volume": 16.41}, "minus_measured": {"volume": 0.48}, "volume_above_measured_percent": 3.0, "magnetic_order": "antiferromagnetic", "vCPU_hours": 2.9, "longest_run": "Our DFT code, r²SCAN+rVV10 relaxation (12 atoms, 486 k-points, spin-polarised, 4 steps): 1.7 min on 16 vCPUs (Intel Xeon)"}, {"method": "SCAN", "program": "VASP 6.6.1", "values": {"volume": 16.26}, "minus_measured": {"volume": 0.33}, "volume_above_measured_percent": 2.1, "magnetic_order": "antiferromagnetic"}], "hybrid functionals": [{"method": "B3LYP", "program": "our DFT code", "values": {"volume": 18.11}, "minus_measured": {"volume": 2.18}, "volume_above_measured_percent": 13.7, "magnetic_order": "antiferromagnetic", "vCPU_hours": 70, "longest_run": "Our DFT code, B3LYP relaxation (12 atoms, 96 k-points, spin-polarised, 8 steps): 69 min on 32 vCPUs (Intel Xeon)"}, {"method": "HSE06", "program": "our DFT code", "values": {"volume": 17.0}, "minus_measured": {"volume": 1.07}, "volume_above_measured_percent": 6.8, "magnetic_order": "antiferromagnetic", "vCPU_hours": 70, "longest_run": "Our DFT code, HSE06 relaxation (12 atoms, 96 k-points, spin-polarised, 7 steps): 1.7 h on 32 vCPUs (Intel Xeon)"}, {"method": "HSE06+D3", "program": "our DFT code", "values": {"volume": 15.96}, "minus_measured": {"volume": 0.03}, "volume_above_measured_percent": 0.2, "magnetic_order": "antiferromagnetic", "vCPU_hours": 32, "longest_run": "Our DFT code, HSE06+D3 relaxation (12 atoms, 96 k-points, spin-polarised, 8 steps): 37 min on 32 vCPUs (AMD EPYC)"}, {"method": "HSEsol", "program": "our DFT code", "values": {"volume": 16.31}, "minus_measured": {"volume": 0.38}, "volume_above_measured_percent": 2.4, "magnetic_order": "antiferromagnetic", "vCPU_hours": 35, "longest_run": "Our DFT code, HSEsol relaxation (12 atoms, 96 k-points, spin-polarised, 7 steps): 44 min on 32 vCPUs (Intel Xeon)"}, {"method": "PBE0", "program": "our DFT code", "values": {"volume": 17.05}, "minus_measured": {"volume": 1.12}, "volume_above_measured_percent": 7.0, "magnetic_order": "antiferromagnetic", "vCPU_hours": 52, "longest_run": "Our DFT code, PBE0 relaxation (12 atoms, 96 k-points, spin-polarised, 5 steps): 39 min on 32 vCPUs (AMD EPYC)"}, {"method": "r²SCAN0", "program": "our DFT code", "values": {"volume": 17.09}, "minus_measured": {"volume": 1.16}, "volume_above_measured_percent": 7.3, "magnetic_order": "antiferromagnetic", "vCPU_hours": 68, "longest_run": "Our DFT code, r²SCAN0 relaxation (12 atoms, 96 k-points, spin-polarised, 5 steps): 61 min on 32 vCPUs (Intel Xeon)"}, {"method": "r²SCANh", "program": "our DFT code", "values": {"volume": 16.79}, "minus_measured": {"volume": 0.86}, "volume_above_measured_percent": 5.4, "magnetic_order": "antiferromagnetic", "vCPU_hours": 28, "longest_run": "Our DFT code, r²SCANh relaxation (12 atoms, 96 k-points, spin-polarised, 5 steps): 26 min on 32 vCPUs (Intel Xeon)"}]}, "without_a_value": [{"methods": ["PBE+U in our DFT code"], "why": "Our set-up doesn't run it: PBE+U's Hubbard U and elements' energies were fitted to oxides, and don't hold in an alloy."}, {"methods": ["r²SCAN-L in VASP"], "why": "It gave no result. The electrons settled in another state when the bands were calculated."}], "notes_on_the_results": {"notes_on_several_methods": [{"methods": ["AM05", "BLYP", "PBE", "PBEsol", "revPBE", "RPBE", "BEEF-vdW", "optB86b-vdW", "optB88-vdW", "PBE+D3", "rev-vdW-DF2", "revPBE+D3", "rVV10", "vdW-DF-cx", "vdW-DF3-opt2", "MS2", "OFR2", "revTPSS", "r²SCAN", "r²SCAN+D3", "r²SCAN+D4", "r²SCAN+rVV10", "SCAN", "r²SCANh"], "note": "Its relaxed structure has space group Immm."}, {"methods": ["B3LYP", "HSE06", "HSE06+D3", "HSEsol", "PBE0", "r²SCAN0"], "note": "Its relaxed structure has space group Immm, to within 0.1 Å."}]}}